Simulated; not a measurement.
{"formula": "ZnS", "space_group": "F-43m", "property": "thermal conductivity of the lattice", "units": {"thermal conductivity of the lattice": "W/(m K)"}, "notes": ["Defects scatter too, so a real sample's value tends to lie below a perfect crystal's.", "The starting structure is a measured one from the Crystallography Open Database, with 2 atoms in the primitive cell.", "A method without structure_from relaxed the crystal itself. Its time sums all of its runs on this crystal, with any search of magnetic orders. A method with structure_from starts from that ground state, whose runs its time leaves out, and so does one with relaxed_again_from, which then relaxes the crystal by its own method. Runs on elements and free atoms, which many crystals share, are mostly left out too. Machines differ, so like runs' times can differ severalfold. K-points are counted before symmetry."], "measured": [{"quantity": "thermal conductivity of the lattice", "value": 27, "conditions": "at 300 K", "source": "quoted by Toher et al., arXiv:1407.7789, 2014"}], "calculated": {"other methods": [{"method": "Slack's formula on r²SCAN's elastic constants, at 300 K", "program": "dft", "structure_from": "r²SCAN", "calculation": "Christoffel's equation for sound", "notes": ["This is Slack's formula, with a Grüneisen parameter that is only guessed from Poisson's ratio. No scattering of phonons was calculated, and it is often over twofold off."], "values": {"thermal conductivity of the lattice": 12.4}, "minus_measured": {"thermal conductivity of the lattice": -14.6}, "vCPU_hours": 0.023, "longest_run": "r²SCAN relaxation in a fixed cell for the elastic constants (2 atoms, 432 k-points, 3 steps): 14 s on 4 vCPUs (Intel Xeon Platinum 8259CL)"}]}}